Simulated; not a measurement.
{"formula": "CsGdHgSe3", "space_group": "Cmcm", "property": "cell", "units": {"volume": "Å³ per atom", "a": "Å", "b": "Å", "c": "Å"}, "notes": ["The measured volume is a single paper's, mostly at room temperature, and other papers' can differ from it by 1 or 2%.", "A calculated cell leaves out zero-point and thermal expansion, unless its method names them.", "The starting structure is a measured one from the Crystallography Open Database, with 12 atoms in the primitive cell.", "Each ground state has the lowest of a few collinear magnetic orders, which needn't be the real crystal's.", "A method without structure_from relaxed the crystal itself. Its time sums all of its runs on this crystal, with any search of magnetic orders. A method with structure_from starts from that ground state, whose runs its time leaves out, and so does one with relaxed_again_from, which then relaxes the crystal by its own method. Runs on elements and free atoms, which many crystals share, are mostly left out too. Machines differ, so like runs' times can differ severalfold. K-points are counted before symmetry."], "measured": [{"quantity": "volume", "value": 31.44, "conditions": "at 153 K", "source": "Mitchell et al., Inorganic Chemistry, 2003; COD 4313801"}, {"quantity": "a", "value": 4.276, "conditions": "at 153 K", "source": "Mitchell et al., Inorganic Chemistry, 2003; COD 4313801"}, {"quantity": "b", "value": 15.877, "conditions": "at 153 K", "source": "Mitchell et al., Inorganic Chemistry, 2003; COD 4313801"}, {"quantity": "c", "value": 11.114, "conditions": "at 153 K", "source": "Mitchell et al., Inorganic Chemistry, 2003; COD 4313801"}], "calculated": {"the local density approximation": [{"method": "LDA", "program": "our DFT code", "values": {"volume": 29.24, "a": 4.191, "b": 15.456, "c": 10.833}, "minus_measured": {"volume": -2.2, "a": -0.085, "b": -0.421, "c": -0.281}, "volume_above_measured_percent": -7.0, "magnetic_order": "antiferromagnetic", "vCPU_hours": 5.3, "longest_run": "Our DFT code, LDA single point (24 atoms, 60 k-points, spin-polarised): 15 min on 16 vCPUs (Intel Xeon)"}], "GGAs": [{"method": "AM05", "program": "VASP 6.6.1", "values": {"volume": 31.85, "a": 4.279, "b": 16.18, "c": 11.042}, "minus_measured": {"volume": 0.41, "a": 0.003, "b": 0.303, "c": -0.072}, "volume_above_measured_percent": 1.3, "magnetic_order": "antiferromagnetic"}, {"method": "BLYP", "program": "our DFT code", "values": {"volume": 36.1, "a": 4.465, "b": 16.83, "c": 11.53}, "minus_measured": {"volume": 4.66, "a": 0.189, "b": 0.953, "c": 0.416}, "volume_above_measured_percent": 14.8, "magnetic_order": "antiferromagnetic", "vCPU_hours": 2.5, "longest_run": "Our DFT code, BLYP single point with band energies (24 atoms, 72 k-points, bands at 54 k-points, spin-polarised): 4.3 min on 16 vCPUs (Intel Xeon)"}, {"method": "PBE", "program": "VASP 6.6.1", "values": {"volume": 33.32, "a": 4.347, "b": 16.365, "c": 11.24}, "minus_measured": {"volume": 1.88, "a": 0.071, "b": 0.488, "c": 0.126}, "volume_above_measured_percent": 6.0, "magnetic_order": "antiferromagnetic"}, {"method": "PBE", "program": "our DFT code", "values": {"volume": 33.28, "a": 4.343, "b": 16.359, "c": 11.242}, "minus_measured": {"volume": 1.84, "a": 0.067, "b": 0.482, "c": 0.128}, "volume_above_measured_percent": 5.8, "magnetic_order": "antiferromagnetic", "vCPU_hours": 1.2, "longest_run": "Our DFT code, PBE single point with band energies (24 atoms, 72 k-points, bands at 41 k-points, spin-polarised): 68 s on 16 vCPUs (AMD EPYC)"}, {"method": "PBEsol", "program": "our DFT code", "values": {"volume": 30.81, "a": 4.243, "b": 15.867, "c": 10.985}, "minus_measured": {"volume": -0.63, "a": -0.033, "b": -0.01, "c": -0.129}, "volume_above_measured_percent": -2.0, "magnetic_order": "antiferromagnetic", "vCPU_hours": 1.7, "longest_run": "Our DFT code, PBEsol single point with band energies (24 atoms, 72 k-points, bands at 50 k-points, spin-polarised): 3.7 min on 16 vCPUs (Intel Xeon)"}, {"method": "PBEsol", "program": "VASP 6.6.1", "values": {"volume": 30.83, "a": 4.251, "b": 15.845, "c": 10.986}, "minus_measured": {"volume": -0.61, "a": -0.025, "b": -0.032, "c": -0.128}, "volume_above_measured_percent": -1.9, "magnetic_order": "antiferromagnetic"}, {"method": "revPBE", "program": "our DFT code", "values": {"volume": 35.12, "a": 4.402, "b": 16.814, "c": 11.386}, "minus_measured": {"volume": 3.68, "a": 0.126, "b": 0.937, "c": 0.272}, "volume_above_measured_percent": 11.7, "magnetic_order": "antiferromagnetic", "vCPU_hours": 1.3, "longest_run": "Our DFT code, revPBE single point with band energies (24 atoms, 72 k-points, bands at 54 k-points, spin-polarised): 80 s on 16 vCPUs (AMD EPYC)"}, {"method": "RPBE", "program": "our DFT code", "values": {"volume": 35.68, "a": 4.423, "b": 16.927, "c": 11.438}, "minus_measured": {"volume": 4.24, "a": 0.147, "b": 1.05, "c": 0.324}, "volume_above_measured_percent": 13.5, "magnetic_order": "antiferromagnetic", "vCPU_hours": 2.7, "longest_run": "Our DFT code, RPBE single point with band energies (24 atoms, 72 k-points, bands at 54 k-points, spin-polarised): 4.2 min on 16 vCPUs (Intel Xeon)"}], "GGAs with dispersion forces": [{"method": "BEEF-vdW", "program": "VASP 6.6.1", "values": {"volume": 34.16, "a": 4.388, "b": 16.449, "c": 11.358}, "minus_measured": {"volume": 2.72, "a": 0.112, "b": 0.572, "c": 0.244}, "volume_above_measured_percent": 8.6, "magnetic_order": "antiferromagnetic"}, {"method": "optB86b-vdW", "program": "VASP 6.6.1", "values": {"volume": 31.23, "a": 4.279, "b": 15.808, "c": 11.082}, "minus_measured": {"volume": -0.21, "a": 0.003, "b": -0.069, "c": -0.032}, "volume_above_measured_percent": -0.7, "magnetic_order": "antiferromagnetic"}, {"method": "optB88-vdW", "program": "VASP 6.6.1", "values": {"volume": 31.81, "a": 4.31, "b": 15.859, "c": 11.166}, "minus_measured": {"volume": 0.37, "a": 0.034, "b": -0.018, "c": 0.052}, "volume_above_measured_percent": 1.2, "magnetic_order": "antiferromagnetic"}, {"method": "PBE+D3", "program": "our DFT code", "values": {"volume": 31.1, "a": 4.261, "b": 15.855, "c": 11.046}, "minus_measured": {"volume": -0.34, "a": -0.015, "b": -0.022, "c": -0.068}, "volume_above_measured_percent": -1.1, "magnetic_order": "antiferromagnetic", "vCPU_hours": 0.98, "longest_run": "Our DFT code, PBE+D3 single point with band energies (24 atoms, 72 k-points, bands at 50 k-points, spin-polarised): 51 s on 16 vCPUs (AMD EPYC)"}, {"method": "rev-vdW-DF2", "program": "VASP 6.6.1", "values": {"volume": 31.39, "a": 4.288, "b": 15.83, "c": 11.101}, "minus_measured": {"volume": -0.05, "a": 0.012, "b": -0.047, "c": -0.013}, "volume_above_measured_percent": -0.1, "magnetic_order": "antiferromagnetic"}, {"method": "revPBE+D3", "program": "our DFT code", "values": {"volume": 30.94, "a": 4.233, "b": 15.918, "c": 11.021}, "minus_measured": {"volume": -0.5, "a": -0.043, "b": 0.041, "c": -0.093}, "volume_above_measured_percent": -1.6, "magnetic_order": "antiferromagnetic", "vCPU_hours": 1.0, "longest_run": "Our DFT code, revPBE+D3 single point with band energies (24 atoms, 72 k-points, bands at 30 k-points, spin-polarised): 53 s on 16 vCPUs (Intel Xeon)"}, {"method": "rVV10", "program": "VASP 6.6.1", "values": {"volume": 32.25, "a": 4.344, "b": 15.841, "c": 11.248}, "minus_measured": {"volume": 0.81, "a": 0.068, "b": -0.036, "c": 0.134}, "volume_above_measured_percent": 2.6, "magnetic_order": "antiferromagnetic"}, {"method": "vdW-DF-cx", "program": "VASP 6.6.1", "values": {"volume": 30.8, "a": 4.254, "b": 15.776, "c": 11.015}, "minus_measured": {"volume": -0.64, "a": -0.022, "b": -0.101, "c": -0.099}, "volume_above_measured_percent": -2.0, "magnetic_order": "antiferromagnetic"}, {"method": "vdW-DF2", "program": "VASP 6.6.1", "values": {"volume": 35.35, "a": 4.471, "b": 16.397, "c": 11.573}, "minus_measured": {"volume": 3.91, "a": 0.195, "b": 0.52, "c": 0.459}, "volume_above_measured_percent": 12.4, "magnetic_order": "antiferromagnetic"}, {"method": "vdW-DF3-opt2", "program": "VASP 6.6.1", "values": {"volume": 31.1, "a": 4.277, "b": 15.764, "c": 11.071}, "minus_measured": {"volume": -0.34, "a": 0.001, "b": -0.113, "c": -0.043}, "volume_above_measured_percent": -1.1, "magnetic_order": "ferromagnetic, undecided"}], "meta-GGAs": [{"method": "LAK", "program": "VASP 6.6.1", "values": {"volume": 33.54, "a": 4.388, "b": 16.16, "c": 11.354}, "minus_measured": {"volume": 2.1, "a": 0.112, "b": 0.283, "c": 0.24}, "volume_above_measured_percent": 6.7, "magnetic_order": "antiferromagnetic"}, {"method": "r²SCAN", "program": "our DFT code", "values": {"volume": 32.37, "a": 4.308, "b": 16.127, "c": 11.182}, "minus_measured": {"volume": 0.93, "a": 0.032, "b": 0.25, "c": 0.068}, "volume_above_measured_percent": 3.0, "magnetic_order": "antiferromagnetic", "vCPU_hours": 1.1, "longest_run": "Our DFT code, r²SCAN single point with band energies (24 atoms, 72 k-points, bands at 62 k-points, spin-polarised): 85 s on 16 vCPUs (AMD EPYC)"}, {"method": "r²SCAN", "program": "VASP 6.6.1", "values": {"volume": 32.31, "a": 4.307, "b": 16.107, "c": 11.18}, "minus_measured": {"volume": 0.87, "a": 0.031, "b": 0.23, "c": 0.066}, "volume_above_measured_percent": 2.8, "magnetic_order": "antiferromagnetic"}, {"method": "r²SCAN", "program": "ABINIT 10.8.3", "values": {"volume": 32.47, "a": 4.312, "b": 16.141, "c": 11.199}, "minus_measured": {"volume": 1.03, "a": 0.036, "b": 0.264, "c": 0.085}, "volume_above_measured_percent": 3.3, "magnetic_order": "ferromagnetic, undecided"}, {"method": "r²SCAN+D3", "program": "our DFT code", "values": {"volume": 31.36, "a": 4.274, "b": 15.858, "c": 11.105}, "minus_measured": {"volume": -0.08, "a": -0.002, "b": -0.019, "c": -0.009}, "volume_above_measured_percent": -0.3, "magnetic_order": "antiferromagnetic", "vCPU_hours": 1.4, "longest_run": "Our DFT code, r²SCAN+D3 relaxation (12 atoms, 24 k-points, spin-polarised, 7 steps): 65 s on 16 vCPUs (Intel Xeon)"}, {"method": "r²SCAN+D4", "program": "our DFT code", "values": {"volume": 31.75, "a": 4.287, "b": 15.961, "c": 11.135}, "minus_measured": {"volume": 0.31, "a": 0.011, "b": 0.084, "c": 0.021}, "volume_above_measured_percent": 1.0, "magnetic_order": "antiferromagnetic", "vCPU_hours": 1.3, "longest_run": "Our DFT code, r²SCAN+D4 single point with band energies (24 atoms, 72 k-points, bands at 62 k-points, spin-polarised): 59 s on 16 vCPUs (AMD EPYC)"}, {"method": "r²SCAN+rVV10", "program": "our DFT code", "values": {"volume": 31.22, "a": 4.27, "b": 15.812, "c": 11.096}, "minus_measured": {"volume": -0.22, "a": -0.006, "b": -0.065, "c": -0.018}, "volume_above_measured_percent": -0.7, "magnetic_order": "antiferromagnetic", "vCPU_hours": 1.0, "longest_run": "Our DFT code, r²SCAN+rVV10 single point with band energies (24 atoms, 72 k-points, bands at 50 k-points, spin-polarised): 52 s on 16 vCPUs (AMD EPYC)"}], "hybrid functionals": [{"method": "B3LYP", "program": "our DFT code", "values": {"volume": 34.92, "a": 4.419, "b": 16.578, "c": 11.44}, "minus_measured": {"volume": 3.48, "a": 0.143, "b": 0.701, "c": 0.326}, "volume_above_measured_percent": 11.1, "magnetic_order": "antiferromagnetic", "vCPU_hours": 12, "longest_run": "Our DFT code, B3LYP single point (24 atoms, 8 k-points, spin-polarised): 7.2 min on 32 vCPUs (Intel Xeon)"}, {"method": "HSE06", "program": "our DFT code", "values": {"volume": 32.75, "a": 4.324, "b": 16.205, "c": 11.217}, "minus_measured": {"volume": 1.31, "a": 0.048, "b": 0.328, "c": 0.103}, "volume_above_measured_percent": 4.2, "magnetic_order": "antiferromagnetic", "vCPU_hours": 9.6, "longest_run": "Our DFT code, HSE06 single point (24 atoms, 8 k-points, spin-polarised): 5.1 min on 32 vCPUs (AMD EPYC)"}, {"method": "HSE06+D3", "program": "our DFT code", "values": {"volume": 29.88, "a": 4.219, "b": 15.475, "c": 10.985}, "minus_measured": {"volume": -1.56, "a": -0.057, "b": -0.402, "c": -0.129}, "volume_above_measured_percent": -5.0, "magnetic_order": "antiferromagnetic, undecided", "vCPU_hours": 9.3, "longest_run": "Our DFT code, HSE06+D3 single point (24 atoms, 8 k-points, spin-polarised): 6.0 min on 32 vCPUs (Intel Xeon)"}, {"method": "HSEsol", "program": "our DFT code", "values": {"volume": 31.07, "a": 4.261, "b": 15.833, "c": 11.053}, "minus_measured": {"volume": -0.37, "a": -0.015, "b": -0.044, "c": -0.061}, "volume_above_measured_percent": -1.2, "magnetic_order": "antiferromagnetic", "vCPU_hours": 51, "longest_run": "Our DFT code, HSEsol relaxation (24 atoms, 8 k-points, spin-polarised, 6 steps): 31 min on 32 vCPUs (Intel Xeon)"}, {"method": "PBE0", "program": "our DFT code", "values": {"volume": 32.67, "a": 4.32, "b": 16.185, "c": 11.212}, "minus_measured": {"volume": 1.23, "a": 0.044, "b": 0.308, "c": 0.098}, "volume_above_measured_percent": 3.9, "magnetic_order": "antiferromagnetic, undecided", "vCPU_hours": 11, "longest_run": "Our DFT code, PBE0 single point (24 atoms, 8 k-points, spin-polarised): 7.2 min on 32 vCPUs (Intel Xeon)"}, {"method": "r²SCAN0", "program": "our DFT code", "values": {"volume": 32.21, "a": 4.304, "b": 16.055, "c": 11.188}, "minus_measured": {"volume": 0.77, "a": 0.028, "b": 0.178, "c": 0.074}, "volume_above_measured_percent": 2.5, "magnetic_order": "antiferromagnetic", "vCPU_hours": 13, "longest_run": "Our DFT code, r²SCAN0 single point (24 atoms, 8 k-points, spin-polarised): 9.5 min on 32 vCPUs (Intel Xeon)"}, {"method": "r²SCANh", "program": "our DFT code", "values": {"volume": 32.3, "a": 4.304, "b": 16.082, "c": 11.199}, "minus_measured": {"volume": 0.86, "a": 0.028, "b": 0.205, "c": 0.085}, "volume_above_measured_percent": 2.7, "magnetic_order": "antiferromagnetic", "vCPU_hours": 13, "longest_run": "Our DFT code, r²SCANh single point (24 atoms, 8 k-points, spin-polarised): 13 min on 32 vCPUs (Intel Xeon)"}]}, "without_a_value": [{"methods": ["SCAN in VASP"], "why": "Our set-up doesn't run it."}, {"methods": ["revTPSS in VASP"], "why": "Our set-up doesn't run it."}, {"methods": ["MS2 in VASP"], "why": "Our set-up doesn't run it."}, {"methods": ["r²SCAN-L in VASP"], "why": "Our set-up doesn't run it."}, {"methods": ["OFR2 in VASP"], "why": "Our set-up doesn't run it."}]}